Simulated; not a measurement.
{"formula": "La2O3", "space_group": "P-3m1", "property": "formation and cohesive energy", "units": {"formation energy": "eV per atom", "cohesive energy": "eV per atom"}, "notes": ["A measured enthalpy of formation is usually for about 298 K, and from the elements in their standard states. It includes zero-point motion and the heat that the compound and its elements take up from 0 K, which a calculated formation energy leaves out.", "A measured cohesive energy includes spin–orbit coupling, which usually lowers it, and which matters only with heavier elements. Zero-point motion, which a calculated one leaves out, lowers it too, unless that has been taken out.", "The starting structure is a calculated one from the Materials Project, with 5 atoms in the primitive cell.", "A method without structure_from relaxed the crystal itself. Its time sums all of its runs on this crystal, with any search of magnetic orders. A method with structure_from starts from that ground state, whose runs its time leaves out, and so does one with relaxed_again_from, which then relaxes the crystal by its own method. Runs on elements and free atoms, which many crystals share, are mostly left out too. Machines differ, so like runs' times can differ severalfold. K-points are counted before symmetry."], "measured": [{"quantity": "enthalpy of formation", "value": -3.714, "conditions": "at 298 K, by combustion and solution calorimetry, taken here to be of the form with space group P-3m1", "source": "assessed by Konings et al., Journal of Physical and Chemical Reference Data, 2014"}, {"quantity": "cohesive energy", "value": 7.03, "conditions": "with the zero-point motion left in, extrapolated to 0 K, from enthalpies of formation and atomisation", "source": "assessed by Santana et al., arXiv:1608.06321, 2016"}], "calculated": {"the local density approximation": [{"method": "LDA", "program": "our DFT code", "notes": ["Its PAW files were made for PBE, and in tests two programs' LDA formation energies typically differed by 0.01 eV per atom, and by 0.02 in oxides."], "values": {"formation energy": -3.721}, "minus_measured": {"formation energy": -0.007}, "vCPU_hours": 0.023, "longest_run": "Our DFT code, LDA relaxation (5 atoms, 144 k-points, 6 steps): 4 s on 4 vCPUs (AMD EPYC)"}], "GGAs": [{"method": "BLYP", "program": "our DFT code", "values": {"formation energy": -3.548}, "minus_measured": {"formation energy": 0.166}, "vCPU_hours": 0.028, "longest_run": "Our DFT code, BLYP relaxation (5 atoms, 144 k-points, 7 steps): 5 s on 4 vCPUs (AMD EPYC)"}, {"method": "PBE", "program": "our DFT code", "values": {"formation energy": -3.393}, "minus_measured": {"formation energy": 0.321}, "vCPU_hours": 0.04, "longest_run": "Our DFT code, PBE single point with band energies (5 atoms, 144 k-points, bands at 101 k-points): 8 s on 4 vCPUs (Intel Xeon)"}, {"method": "PBEsol", "program": "our DFT code", "values": {"formation energy": -3.464}, "minus_measured": {"formation energy": 0.25}, "vCPU_hours": 0.03, "longest_run": "Our DFT code, PBEsol single point (5 atoms, 144 k-points, spin-polarised): 4 s on 4 vCPUs (AMD EPYC)"}, {"method": "revPBE", "program": "our DFT code", "values": {"formation energy": -3.247}, "minus_measured": {"formation energy": 0.467}, "vCPU_hours": 0.026, "longest_run": "Our DFT code, revPBE relaxation (5 atoms, 144 k-points, 7 steps): 4 s on 4 vCPUs (AMD EPYC)"}, {"method": "RPBE", "program": "our DFT code", "values": {"formation energy": -3.236}, "minus_measured": {"formation energy": 0.478}, "vCPU_hours": 0.028, "longest_run": "Our DFT code, RPBE relaxation (5 atoms, 144 k-points, 7 steps): 5 s on 4 vCPUs (AMD EPYC)"}], "GGAs with dispersion forces": [{"method": "BEEF-vdW", "program": "VASP 6.6.1", "values": {"formation energy": -3.461}, "minus_measured": {"formation energy": 0.253}}, {"method": "optB86b-vdW", "program": "VASP 6.6.1", "values": {"formation energy": -3.605}, "minus_measured": {"formation energy": 0.109}}, {"method": "optB88-vdW", "program": "VASP 6.6.1", "values": {"formation energy": -3.7}, "minus_measured": {"formation energy": 0.014}}, {"method": "PBE+D3", "program": "our DFT code", "values": {"formation energy": -3.478}, "minus_measured": {"formation energy": 0.236}, "vCPU_hours": 0.03, "longest_run": "Our DFT code, PBE+D3 relaxation (5 atoms, 144 k-points, 6 steps): 4 s on 4 vCPUs (AMD EPYC)"}, {"method": "rev-vdW-DF2", "program": "VASP 6.6.1", "values": {"formation energy": -3.594}, "minus_measured": {"formation energy": 0.12}}, {"method": "revPBE+D3", "program": "our DFT code", "values": {"formation energy": -3.411}, "minus_measured": {"formation energy": 0.303}, "vCPU_hours": 0.037, "longest_run": "Our DFT code, revPBE+D3 single point with band energies (5 atoms, 144 k-points, bands at 21 k-points): 8 s on 4 vCPUs (Intel Xeon)"}, {"method": "rVV10", "program": "VASP 6.6.1", "values": {"formation energy": -3.626}, "minus_measured": {"formation energy": 0.088}}, {"method": "vdW-DF-cx", "program": "VASP 6.6.1", "values": {"formation energy": -3.542}, "minus_measured": {"formation energy": 0.172}}, {"method": "vdW-DF2", "program": "VASP 6.6.1", "values": {"formation energy": -3.777}, "minus_measured": {"formation energy": -0.063}}, {"method": "vdW-DF3-opt2", "program": "VASP 6.6.1", "values": {"formation energy": -3.627}, "minus_measured": {"formation energy": 0.087}}], "meta-GGAs": [{"method": "LAK", "program": "VASP 6.6.1", "values": {"formation energy": -3.686}, "minus_measured": {"formation energy": 0.028}, "notes_on_the_results": {"notes": ["Its formation energy is from double hcp La (space group P6_3/mmc, antiferromagnetic in LAK, unlike the real metal) and O₂ molecules."]}}, {"method": "MS2", "program": "VASP 6.6.1", "values": {"formation energy": -3.5}, "minus_measured": {"formation energy": 0.214}}, {"method": "revTPSS", "program": "VASP 6.6.1", "notes": ["In our tests this functional took one or more elements, which it isn't run on, to energies that seem too low by over 0.1 eV per atom. A compound could do the same."], "values": {"formation energy": -3.436}, "minus_measured": {"formation energy": 0.278}}, {"method": "r²SCAN", "program": "our DFT code", "values": {"formation energy": -3.683, "cohesive energy": 6.96}, "minus_measured": {"formation energy": 0.031, "cohesive energy": -0.07}, "vCPU_hours": 0.032, "longest_run": "Our DFT code, r²SCAN single point (5 atoms, 450 k-points): 6 s on 4 vCPUs (Intel Xeon Platinum 8259CL)"}, {"method": "r²SCAN", "program": "VASP 6.6.1", "values": {"formation energy": -3.699, "cohesive energy": 6.95}, "minus_measured": {"formation energy": 0.015, "cohesive energy": -0.08}}, {"method": "r²SCAN+D3", "program": "our DFT code", "values": {"formation energy": -3.726}, "minus_measured": {"formation energy": -0.012}, "vCPU_hours": 0.037, "longest_run": "Our DFT code, r²SCAN+D3 relaxation (5 atoms, 144 k-points, 6 steps): 5 s on 4 vCPUs (AMD EPYC)"}, {"method": "r²SCAN+D4", "program": "our DFT code", "values": {"formation energy": -3.74}, "minus_measured": {"formation energy": -0.026}, "vCPU_hours": 0.049, "longest_run": "Our DFT code, r²SCAN+D4 single point with band energies (5 atoms, 144 k-points, bands at 101 k-points): 10 s on 4 vCPUs (Intel Xeon)"}, {"method": "r²SCAN+rVV10", "program": "our DFT code", "values": {"formation energy": -3.738, "cohesive energy": 7.14}, "minus_measured": {"formation energy": -0.024, "cohesive energy": 0.11}, "vCPU_hours": 0.048, "longest_run": "Our DFT code, r²SCAN+rVV10 single point with band energies (5 atoms, 144 k-points, bands at 101 k-points): 13 s on 4 vCPUs (AMD EPYC 7R43)"}, {"method": "SCAN", "program": "VASP 6.6.1", "values": {"formation energy": -3.733}, "minus_measured": {"formation energy": -0.019}}], "hybrid functionals": [{"method": "B3LYP", "program": "our DFT code", "values": {"formation energy": -3.711}, "minus_measured": {"formation energy": 0.003}, "vCPU_hours": 0.14, "longest_run": "Our DFT code, B3LYP single point with band energies (5 atoms, 75 k-points, bands at 5 k-points): 11 s on 16 vCPUs (Intel Xeon)"}, {"method": "HSE06", "program": "our DFT code", "values": {"formation energy": -3.512}, "minus_measured": {"formation energy": 0.202}, "vCPU_hours": 0.1, "longest_run": "Our DFT code, HSE06 relaxation (5 atoms, 48 k-points, 4 steps): 8 s on 16 vCPUs (Intel Xeon 6975P-C)"}, {"method": "HSE06+D3", "program": "our DFT code", "values": {"formation energy": -3.611}, "minus_measured": {"formation energy": 0.103}, "vCPU_hours": 0.13, "longest_run": "Our DFT code, r²SCAN+rVV10 single point with band energies (5 atoms, 144 k-points, bands at 44 k-points): 9 s on 4 vCPUs (Intel Xeon)"}, {"method": "HSEsol", "program": "our DFT code", "values": {"formation energy": -3.592}, "minus_measured": {"formation energy": 0.122}, "vCPU_hours": 0.22, "longest_run": "Our DFT code, HSEsol relaxation (5 atoms, 48 k-points, 6 steps): 24 s on 16 vCPUs (AMD EPYC)"}, {"method": "PBE0", "program": "our DFT code", "values": {"formation energy": -3.553}, "minus_measured": {"formation energy": 0.161}, "vCPU_hours": 0.1, "longest_run": "Our DFT code, PBE0 relaxation (5 atoms, 48 k-points, 4 steps): 9 s on 16 vCPUs (Intel Xeon)"}, {"method": "r²SCAN0", "program": "our DFT code", "values": {"formation energy": -3.749}, "minus_measured": {"formation energy": -0.035}, "vCPU_hours": 0.13, "longest_run": "Our DFT code, r²SCAN0 relaxation (5 atoms, 48 k-points, 5 steps): 14 s on 16 vCPUs (AMD EPYC)"}, {"method": "r²SCANh", "program": "our DFT code", "values": {"formation energy": -3.711}, "minus_measured": {"formation energy": 0.003}, "vCPU_hours": 0.13, "longest_run": "Our DFT code, r²SCANh relaxation (5 atoms, 48 k-points, 4 steps): 10 s on 16 vCPUs (Intel Xeon)"}]}, "without_a_value": [{"methods": ["AM05 in VASP"], "why": "It ran, and gave no value of this that we count. Its report says: Elemental O couldn't be calculated in AM05, so there is no formation energy."}, {"methods": ["OFR2 in VASP"], "why": "Our set-up doesn't run it."}]}